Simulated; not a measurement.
{"formula": "NbSi2", "space_group": "P6_222", "property": "formation and cohesive energy", "units": {"formation energy": "eV per atom", "cohesive energy": "eV per atom"}, "notes": ["A measured enthalpy of formation is usually for about 298 K, and from the elements in their standard states. It includes zero-point motion and the heat that the compound and its elements take up from 0 K, which a calculated formation energy leaves out.", "The measured volume is a single paper's, mostly at room temperature, and other papers' can differ from it by 1 or 2%.", "The starting structure is a measured one from the Crystallography Open Database, with 9 atoms in the primitive cell.", "Each ground state has the lowest of a few collinear magnetic orders, which needn't be the real crystal's.", "A method without structure_from relaxed the crystal itself. Its time sums all of its runs on this crystal, with any search of magnetic orders. A method with structure_from starts from that ground state, whose runs its time leaves out, and so does one with relaxed_again_from, which then relaxes the crystal by its own method. Runs on elements and free atoms, which many crystals share, are mostly left out too. Machines differ, so like runs' times can differ severalfold. K-points are counted before symmetry."], "measured": [{"quantity": "enthalpy of formation", "value": -0.557, "conditions": "give or take 0.017, at 298 K, taken here to be of the form with space group P6_222", "source": "quoted by Papadimitriou, thesis, 2015"}, {"quantity": "cohesive energy", "value": 6.16, "conditions": "as an enthalpy, which we made from the first enthalpy of formation above and the elements' measured enthalpies of atomisation at 298 K", "source": "for the elements, McBride et al., NASA Glenn Coefficients for Calculating Thermodynamic Properties of Individual Species, 2002; Cox et al., CODATA Key Values for Thermodynamics, 1989", "remark": "Vibrations, and the free atoms' spin–orbit coupling, usually put such a value below the cohesive energy that is calculated without them, most of all with light or with heavy elements."}], "calculated": {"learned potentials": [{"method": "MACE-MPA-0 (a learned potential that was trained on PBE), at its own relaxed structure and not DFT's", "program": "UPET 0.3.1; MACE 0.3.16; ASE 3.30", "values": {"formation energy": -0.567}, "minus_measured": {"formation energy": -0.01}, "vCPU_hours": 0.27, "longest_run": "The learned potentials MACE-MPA-0, PET-MAD, PET-OMat and PET-OMATPES, relaxation in each (22 atoms): 30 s on 4 vCPUs (AMD EPYC)", "time_is_shared_with": ["PET-MAD", "PET-OMATPES", "PET-OMat"]}, {"method": "PET-MAD (a learned potential that was trained on r²SCAN), at its own relaxed structure and not DFT's", "program": "UPET 0.3.1; MACE 0.3.16; ASE 3.30", "values": {"formation energy": -0.534}, "minus_measured": {"formation energy": 0.023}, "vCPU_hours": 0.27, "longest_run": "The learned potentials MACE-MPA-0, PET-MAD, PET-OMat and PET-OMATPES, relaxation in each (22 atoms): 30 s on 4 vCPUs (AMD EPYC)", "time_is_shared_with": ["PET-OMATPES", "PET-OMat", "MACE-MPA-0"]}, {"method": "PET-OMat (a learned potential that was trained on PBE), at its own relaxed structure and not DFT's", "program": "UPET 0.3.1; MACE 0.3.16; ASE 3.30", "values": {"formation energy": -0.538}, "minus_measured": {"formation energy": 0.019}, "vCPU_hours": 0.27, "longest_run": "The learned potentials MACE-MPA-0, PET-MAD, PET-OMat and PET-OMATPES, relaxation in each (22 atoms): 30 s on 4 vCPUs (AMD EPYC)", "time_is_shared_with": ["PET-MAD", "PET-OMATPES", "MACE-MPA-0"]}, {"method": "PET-OMATPES (a learned potential that was trained on r²SCAN), at its own relaxed structure and not DFT's", "program": "UPET 0.3.1; MACE 0.3.16; ASE 3.30", "values": {"formation energy": -0.517}, "minus_measured": {"formation energy": 0.04}, "vCPU_hours": 0.27, "longest_run": "The learned potentials MACE-MPA-0, PET-MAD, PET-OMat and PET-OMATPES, relaxation in each (22 atoms): 30 s on 4 vCPUs (AMD EPYC)", "time_is_shared_with": ["PET-MAD", "PET-OMat", "MACE-MPA-0"]}], "the local density approximation": [{"method": "LDA", "program": "our DFT code", "notes": ["Its PAW files were made for PBE, and in tests two programs' LDA formation energies typically differed by 0.01 eV per atom, and by 0.02 in oxides."], "values": {"formation energy": -0.641}, "minus_measured": {"formation energy": -0.084}, "volume_above_measured_percent": -3.0, "magnetic_order": "none", "vCPU_hours": 0.088, "longest_run": "Our DFT code, LDA single point with band energies (9 atoms, 486 k-points, bands at 152 k-points): 22 s on 4 vCPUs (AMD EPYC)"}], "GGAs": [{"method": "AM05", "program": "VASP 6.6.1", "values": {"formation energy": -0.711}, "minus_measured": {"formation energy": -0.154}, "volume_above_measured_percent": -2.1, "magnetic_order": "none"}, {"method": "BLYP", "program": "our DFT code", "values": {"formation energy": -0.215}, "minus_measured": {"formation energy": 0.342}, "volume_above_measured_percent": 6.2, "magnetic_order": "none", "vCPU_hours": 0.22, "longest_run": "Our DFT code, BLYP single point (18 atoms, 147 k-points, spin-polarised, light settings): 17 s on 4 vCPUs (Intel Xeon)"}, {"method": "PBE", "program": "VASP 6.6.1", "values": {"formation energy": -0.558}, "minus_measured": {"formation energy": -0.001}, "volume_above_measured_percent": 1.0, "magnetic_order": "none"}, {"method": "PBE", "program": "our DFT code", "values": {"formation energy": -0.558}, "minus_measured": {"formation energy": -0.001}, "volume_above_measured_percent": 1.0, "magnetic_order": "none", "vCPU_hours": 0.074, "longest_run": "Our DFT code, PBE relaxation (9 atoms, 800 k-points, 3 steps): 17 s on 4 vCPUs (AMD EPYC)"}, {"method": "PBEsol", "program": "our DFT code", "values": {"formation energy": -0.659}, "minus_measured": {"formation energy": -0.102}, "volume_above_measured_percent": -1.5, "magnetic_order": "none", "vCPU_hours": 0.076, "longest_run": "Our DFT code, PBEsol single point with band energies (9 atoms, 384 k-points, bands at 152 k-points): 19 s on 4 vCPUs (AMD EPYC)"}, {"method": "PBEsol", "program": "VASP 6.6.1", "values": {"formation energy": -0.66}, "minus_measured": {"formation energy": -0.103}, "volume_above_measured_percent": -1.4, "magnetic_order": "none"}, {"method": "revPBE", "program": "our DFT code", "values": {"formation energy": -0.537}, "minus_measured": {"formation energy": 0.02}, "volume_above_measured_percent": 2.0, "magnetic_order": "none", "vCPU_hours": 0.22, "longest_run": "Our DFT code, revPBE relaxation (9 atoms, 800 k-points, 3 steps): 16 s on 4 vCPUs (AMD EPYC)"}, {"method": "RPBE", "program": "our DFT code", "values": {"formation energy": -0.527}, "minus_measured": {"formation energy": 0.03}, "volume_above_measured_percent": 2.3, "magnetic_order": "none", "vCPU_hours": 0.21, "longest_run": "Our DFT code, RPBE single point (9 atoms, 384 k-points, spin-polarised, light settings): 19 s on 4 vCPUs (AMD EPYC)"}], "GGAs with dispersion forces": [{"method": "BEEF-vdW", "program": "VASP 6.6.1", "values": {"formation energy": -0.536}, "minus_measured": {"formation energy": 0.021}, "volume_above_measured_percent": 0.5, "magnetic_order": "none"}, {"method": "optB86b-vdW", "program": "VASP 6.6.1", "values": {"formation energy": -0.546}, "minus_measured": {"formation energy": 0.011}, "volume_above_measured_percent": 0.5, "magnetic_order": "none"}, {"method": "optB88-vdW", "program": "VASP 6.6.1", "values": {"formation energy": -0.421}, "minus_measured": {"formation energy": 0.136}, "volume_above_measured_percent": 2.3, "magnetic_order": "none"}, {"method": "PBE+D3", "program": "our DFT code", "values": {"formation energy": -0.676}, "minus_measured": {"formation energy": -0.119}, "volume_above_measured_percent": -2.6, "magnetic_order": "none", "vCPU_hours": 0.099, "longest_run": "Our DFT code, PBE+D3 single point with band energies (9 atoms, 486 k-points, bands at 152 k-points): 13 s on 4 vCPUs (Intel Xeon)"}, {"method": "rev-vdW-DF2", "program": "VASP 6.6.1", "values": {"formation energy": -0.541}, "minus_measured": {"formation energy": 0.016}, "volume_above_measured_percent": 0.6, "magnetic_order": "none"}, {"method": "revPBE+D3", "program": "our DFT code", "values": {"formation energy": -0.771}, "minus_measured": {"formation energy": -0.214}, "volume_above_measured_percent": -4.8, "magnetic_order": "none", "vCPU_hours": 0.093, "longest_run": "Our DFT code, revPBE+D3 single point with band energies (9 atoms, 486 k-points, bands at 152 k-points): 22 s on 4 vCPUs (AMD EPYC)"}, {"method": "rVV10", "program": "VASP 6.6.1", "values": {"formation energy": -0.418}, "minus_measured": {"formation energy": 0.139}, "volume_above_measured_percent": 2.5, "magnetic_order": "none"}, {"method": "vdW-DF-cx", "program": "VASP 6.6.1", "values": {"formation energy": -0.607}, "minus_measured": {"formation energy": -0.05}, "volume_above_measured_percent": -0.4, "magnetic_order": "none"}, {"method": "vdW-DF2", "program": "VASP 6.6.1", "values": {"formation energy": -0.134}, "minus_measured": {"formation energy": 0.423}, "volume_above_measured_percent": 7.5, "magnetic_order": "none"}, {"method": "vdW-DF3-opt2", "program": "VASP 6.6.1", "values": {"formation energy": -0.551}, "minus_measured": {"formation energy": 0.006}, "volume_above_measured_percent": 0.4, "magnetic_order": "none"}, {"method": "BEEF-vdW, with its ensemble's spread", "program": "VASP 6.6.1", "relaxed_again_from": "r²SCAN", "uncertainty_of_the_calculation": {"formation energy": 0.25}, "values": {"formation energy": -0.536}, "minus_measured": {"formation energy": 0.021}}], "meta-GGAs": [{"method": "LAK", "program": "VASP 6.6.1", "values": {"formation energy": -0.458}, "minus_measured": {"formation energy": 0.099}, "volume_above_measured_percent": 1.2, "magnetic_order": "none"}, {"method": "MS2", "program": "VASP 6.6.1", "values": {"formation energy": -0.445}, "minus_measured": {"formation energy": 0.112}, "volume_above_measured_percent": -0.7, "magnetic_order": "none"}, {"method": "OFR2", "program": "VASP 6.6.1", "notes": ["In our tests this functional took one or more elements, which it isn't run on, to energies that seem too low by over 0.1 eV per atom. A compound could do the same."], "values": {"formation energy": -0.52}, "minus_measured": {"formation energy": 0.037}, "volume_above_measured_percent": -0.6, "magnetic_order": "none"}, {"method": "revTPSS", "program": "VASP 6.6.1", "notes": ["In our tests this functional took one or more elements, which it isn't run on, to energies that seem too low by over 0.1 eV per atom. A compound could do the same."], "values": {"formation energy": -0.714}, "minus_measured": {"formation energy": -0.157}, "volume_above_measured_percent": -1.4, "magnetic_order": "none"}, {"method": "r²SCAN", "program": "our DFT code", "values": {"formation energy": -0.535, "cohesive energy": 5.79}, "minus_measured": {"formation energy": 0.022, "cohesive energy": -0.37}, "volume_above_measured_percent": -0.3, "magnetic_order": "none", "vCPU_hours": 0.09, "longest_run": "Our DFT code, r²SCAN single point with band energies (9 atoms, 384 k-points, bands at 152 k-points): 21 s on 4 vCPUs (AMD EPYC)"}, {"method": "r²SCAN", "program": "VASP 6.6.1", "values": {"formation energy": -0.53, "cohesive energy": 5.78}, "minus_measured": {"formation energy": 0.027, "cohesive energy": -0.38}, "volume_above_measured_percent": -0.2, "magnetic_order": "none"}, {"method": "r²SCAN", "program": "ABINIT 10.8.3", "values": {"formation energy": -0.532}, "minus_measured": {"formation energy": 0.025}, "volume_above_measured_percent": -0.4, "magnetic_order": "none"}, {"method": "r²SCAN+D3", "program": "our DFT code", "values": {"formation energy": -0.591}, "minus_measured": {"formation energy": -0.034}, "volume_above_measured_percent": -1.9, "magnetic_order": "none", "vCPU_hours": 0.077, "longest_run": "Our DFT code, r²SCAN+D3 single point with band energies (9 atoms, 384 k-points, bands at 152 k-points): 18 s on 4 vCPUs (AMD EPYC)"}, {"method": "r²SCAN+D4", "program": "our DFT code", "values": {"formation energy": -0.572}, "minus_measured": {"formation energy": -0.015}, "volume_above_measured_percent": -1.1, "magnetic_order": "none", "vCPU_hours": 0.074, "longest_run": "Our DFT code, r²SCAN+D4 single point with band energies (9 atoms, 384 k-points, bands at 152 k-points): 20 s on 4 vCPUs (AMD EPYC)"}, {"method": "r²SCAN+rVV10", "program": "our DFT code", "values": {"formation energy": -0.562, "cohesive energy": 6.03}, "minus_measured": {"formation energy": -0.005, "cohesive energy": -0.13}, "volume_above_measured_percent": -0.7, "magnetic_order": "none", "vCPU_hours": 0.084, "longest_run": "Our DFT code, r²SCAN+rVV10 single point (9 atoms, 100 k-points, spin-polarised): 9 s on 4 vCPUs (Intel Xeon)"}, {"method": "r²SCAN-L", "program": "VASP 6.6.1", "notes": ["In our tests this functional took one or more elements, which it isn't run on, to energies that seem too low by over 0.1 eV per atom. A compound could do the same."], "values": {"formation energy": -0.431}, "minus_measured": {"formation energy": 0.126}, "volume_above_measured_percent": 0.1, "magnetic_order": "none"}, {"method": "SCAN", "program": "VASP 6.6.1", "values": {"formation energy": -0.516}, "minus_measured": {"formation energy": 0.041}, "volume_above_measured_percent": -0.6, "magnetic_order": "none"}], "hybrid functionals": [{"method": "B3LYP", "program": "our DFT code", "values": {"formation energy": -0.305}, "minus_measured": {"formation energy": 0.252}, "volume_above_measured_percent": 2.8, "magnetic_order": "none", "vCPU_hours": 1.2, "longest_run": "Our DFT code, B3LYP single point (9 atoms, 108 k-points, spin-polarised): 2.0 min on 16 vCPUs (AMD EPYC)"}, {"method": "HSE06", "program": "our DFT code", "values": {"formation energy": -0.624}, "minus_measured": {"formation energy": -0.067}, "volume_above_measured_percent": -1.2, "magnetic_order": "none", "vCPU_hours": 0.66, "longest_run": "Our DFT code, HSE06 relaxation (9 atoms, 108 k-points, 4 steps): 48 s on 16 vCPUs (AMD EPYC)"}, {"method": "HSE06", "program": "VASP 6.6.1", "values": {"formation energy": -0.62}, "minus_measured": {"formation energy": -0.063}, "volume_above_measured_percent": -1.0, "magnetic_order": "ferromagnetic, too faint to trust"}, {"method": "HSE06+D3", "program": "our DFT code", "values": {"formation energy": -0.765}, "minus_measured": {"formation energy": -0.208}, "volume_above_measured_percent": -5.4, "magnetic_order": "none", "vCPU_hours": 0.74, "longest_run": "Our DFT code, HSE06+D3 relaxation (9 atoms, 108 k-points, 5 steps): 71 s on 16 vCPUs (AMD EPYC)"}, {"method": "HSEsol", "program": "our DFT code", "values": {"formation energy": -0.682}, "minus_measured": {"formation energy": -0.125}, "volume_above_measured_percent": -2.7, "magnetic_order": "none", "vCPU_hours": 0.79, "longest_run": "Our DFT code, HSEsol relaxation (9 atoms, 108 k-points, 5 steps): 62 s on 16 vCPUs (AMD EPYC)"}, {"method": "PBE0", "program": "our DFT code", "values": {"formation energy": -0.64}, "minus_measured": {"formation energy": -0.083}, "volume_above_measured_percent": -1.4, "magnetic_order": "none", "vCPU_hours": 0.93, "longest_run": "Our DFT code, PBE0 relaxation (9 atoms, 108 k-points, 4 steps): 55 s on 16 vCPUs (AMD EPYC)"}, {"method": "r²SCAN0", "program": "our DFT code", "values": {"formation energy": -0.638}, "minus_measured": {"formation energy": -0.081}, "volume_above_measured_percent": -2.1, "magnetic_order": "none", "vCPU_hours": 1.6, "longest_run": "Our DFT code, r²SCAN0 single point (9 atoms, 108 k-points, spin-polarised): 2.0 min on 16 vCPUs (Intel Xeon)"}, {"method": "r²SCANh", "program": "our DFT code", "values": {"formation energy": -0.578}, "minus_measured": {"formation energy": -0.021}, "volume_above_measured_percent": -1.0, "magnetic_order": "none", "vCPU_hours": 0.8, "longest_run": "Our DFT code, r²SCANh relaxation (9 atoms, 108 k-points, 4 steps): 84 s on 16 vCPUs (Intel Xeon)"}], "the RPA": [{"method": "RPA", "program": "VASP 6.6.1", "structure_from": "r²SCAN", "uncertainty_of_the_calculation": {"formation energy": 0.03, "cohesive energy": 0.1}, "notes": ["The RPA's orbitals, r²SCAN's and not PBEsol's, were chosen here partly because they matched measured energies and volumes slightly better, in tests that may have included this crystal."], "values": {"formation energy": -0.51, "cohesive energy": 5.8}, "minus_measured": {"formation energy": 0.05, "cohesive energy": -0.36}}]}, "without_a_value": [{"methods": ["AFQMC on cohesion, on r²SCAN in our DFT code"], "why": "Our set-up doesn't run it: As it's set up here, AFQMC walks closed shells at one k-point, so it takes only an insulator without moments, and this crystal isn't one."}, {"methods": ["diffusion Monte Carlo on cohesion, on r²SCAN in our DFT code"], "why": "Our set-up doesn't run it: As it's set up here, diffusion Monte Carlo takes only an insulator without moments, and this crystal isn't one."}]}